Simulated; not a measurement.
{"formula": "KClO4", "space_group": "Pnma", "property": "cell", "units": {"volume": "Å³ per atom", "a": "Å", "b": "Å", "c": "Å"}, "notes": ["The measured volume is a single paper's, mostly at room temperature, and other papers' can differ from it by 1 or 2%.", "A calculated cell leaves out zero-point and thermal expansion, unless its method names them.", "The starting structure is a measured one from the Crystallography Open Database, with 24 atoms in the primitive cell.", "A method without structure_from relaxed the crystal itself. Its time sums all of its runs on this crystal, with any search of magnetic orders. A method with structure_from starts from that ground state, whose runs its time leaves out, and so does one with relaxed_again_from, which then relaxes the crystal by its own method. Runs on elements and free atoms, which many crystals share, are mostly left out too. Machines differ, so like runs' times can differ severalfold. K-points are counted before symmetry."], "measured": [{"quantity": "volume", "value": 14.8, "conditions": "at 120 K", "source": "Marabello et al., Acta Crystallographica A, 2004; COD 9011079"}, {"quantity": "a", "value": 8.768, "conditions": "at 120 K", "source": "Marabello et al., Acta Crystallographica A, 2004; COD 9011079"}, {"quantity": "b", "value": 5.624, "conditions": "at 120 K", "source": "Marabello et al., Acta Crystallographica A, 2004; COD 9011079"}, {"quantity": "c", "value": 7.204, "conditions": "at 120 K", "source": "Marabello et al., Acta Crystallographica A, 2004; COD 9011079"}], "calculated": {"the local density approximation": [{"method": "LDA", "program": "dft", "values": {"volume": 13.51, "a": 8.503, "b": 5.45, "c": 6.999}, "minus_measured": {"volume": -1.29, "a": -0.265, "b": -0.174, "c": -0.205}, "volume_above_measured_percent": -8.7, "vCPU_hours": 0.17, "longest_run": "LDA single point (24 atoms, 36 k-points, spin-polarised): 76 s on 4 vCPUs (Intel Xeon)"}], "GGAs": [{"method": "BLYP", "program": "dft", "values": {"volume": 17.12, "a": 9.186, "b": 5.934, "c": 7.54}, "minus_measured": {"volume": 2.32, "a": 0.418, "b": 0.31, "c": 0.336}, "volume_above_measured_percent": 15.7, "vCPU_hours": 0.2, "longest_run": "BLYP single point (24 atoms, 24 k-points, spin-polarised): 75 s on 4 vCPUs (Intel Xeon)"}, {"method": "PBE", "program": "dft", "values": {"volume": 16.46, "a": 9.095, "b": 5.824, "c": 7.455}, "minus_measured": {"volume": 1.66, "a": 0.327, "b": 0.2, "c": 0.251}, "volume_above_measured_percent": 11.2, "vCPU_hours": 0.17, "longest_run": "PBE single point (24 atoms, 24 k-points, spin-polarised): 76 s on 4 vCPUs (Intel Xeon)"}, {"method": "PBEsol", "program": "dft", "values": {"volume": 15.21, "a": 8.844, "b": 5.671, "c": 7.278}, "minus_measured": {"volume": 0.41, "a": 0.076, "b": 0.047, "c": 0.074}, "volume_above_measured_percent": 2.7, "vCPU_hours": 0.16, "longest_run": "PBEsol single point (24 atoms, 24 k-points, spin-polarised): 77 s on 4 vCPUs (Intel Xeon)"}, {"method": "revPBE", "program": "dft", "values": {"volume": 18.48, "a": 9.626, "b": 5.954, "c": 7.737}, "minus_measured": {"volume": 3.68, "a": 0.858, "b": 0.33, "c": 0.533}, "volume_above_measured_percent": 24.8, "vCPU_hours": 0.24, "longest_run": "revPBE single point (24 atoms, 24 k-points, spin-polarised): 74 s on 4 vCPUs (Intel Xeon)"}, {"method": "RPBE", "program": "dft", "values": {"volume": 18.56, "a": 9.631, "b": 5.969, "c": 7.75}, "minus_measured": {"volume": 3.76, "a": 0.863, "b": 0.345, "c": 0.546}, "volume_above_measured_percent": 25.4, "vCPU_hours": 0.24, "longest_run": "RPBE single point (24 atoms, 24 k-points, spin-polarised): 77 s on 4 vCPUs (Intel Xeon)"}], "GGAs with dispersion forces": [{"method": "PBE+D3", "program": "dft", "values": {"volume": 15.36, "a": 8.866, "b": 5.698, "c": 7.296}, "minus_measured": {"volume": 0.56, "a": 0.098, "b": 0.074, "c": 0.092}, "volume_above_measured_percent": 3.8, "vCPU_hours": 0.087, "longest_run": "PBE+D3 single point (24 atoms, 120 k-points): 16 s on 4 vCPUs (AMD EPYC)"}, {"method": "revPBE+D3", "program": "dft", "values": {"volume": 15.92, "a": 8.969, "b": 5.772, "c": 7.379}, "minus_measured": {"volume": 1.12, "a": 0.201, "b": 0.148, "c": 0.175}, "volume_above_measured_percent": 7.5, "vCPU_hours": 0.19, "longest_run": "revPBE+D3 single point (24 atoms, 24 k-points, spin-polarised): 74 s on 4 vCPUs (Intel Xeon)"}], "meta-GGAs": [{"method": "r²SCAN", "program": "dft", "values": {"volume": 14.94, "a": 8.788, "b": 5.636, "c": 7.238}, "minus_measured": {"volume": 0.14, "a": 0.02, "b": 0.012, "c": 0.034}, "volume_above_measured_percent": 0.9, "vCPU_hours": 0.15, "longest_run": "r²SCAN single point with band energies (24 atoms, 24 k-points, bands at 53 k-points): 46 s on 4 vCPUs (Intel Xeon)"}, {"method": "r²SCAN+D3", "program": "dft", "values": {"volume": 14.52, "a": 8.708, "b": 5.581, "c": 7.17}, "minus_measured": {"volume": -0.28, "a": -0.06, "b": -0.043, "c": -0.034}, "volume_above_measured_percent": -1.9, "vCPU_hours": 0.12, "longest_run": "r²SCAN+D3 single point (24 atoms, 24 k-points, spin-polarised): 13 s on 4 vCPUs (AMD EPYC)"}, {"method": "r²SCAN+D4", "program": "dft", "values": {"volume": 14.6, "a": 8.725, "b": 5.592, "c": 7.184}, "minus_measured": {"volume": -0.2, "a": -0.043, "b": -0.032, "c": -0.02}, "volume_above_measured_percent": -1.3, "vCPU_hours": 0.17, "longest_run": "r²SCAN+D4 single point (24 atoms, 24 k-points, spin-polarised): 13 s on 4 vCPUs (AMD EPYC)"}, {"method": "r²SCAN+rVV10", "program": "dft", "values": {"volume": 14.32, "a": 8.676, "b": 5.55, "c": 7.136}, "minus_measured": {"volume": -0.48, "a": -0.092, "b": -0.074, "c": -0.068}, "volume_above_measured_percent": -3.3, "vCPU_hours": 0.23, "longest_run": "r²SCAN+rVV10 single point (24 atoms, 24 k-points, spin-polarised): 81 s on 4 vCPUs (Intel Xeon)"}], "hybrid functionals": [{"method": "B3LYP", "program": "dft", "values": {"volume": 16.24, "a": 8.99, "b": 5.85, "c": 7.41}, "minus_measured": {"volume": 1.44, "a": 0.222, "b": 0.226, "c": 0.206}, "volume_above_measured_percent": 9.7, "vCPU_hours": 0.6, "longest_run": "B3LYP relaxation (24 atoms, 12 k-points, 6 steps): 50 s on 16 vCPUs (Intel Xeon)"}, {"method": "HSE06", "program": "dft", "values": {"volume": 15.84, "a": 8.938, "b": 5.774, "c": 7.367}, "minus_measured": {"volume": 1.04, "a": 0.17, "b": 0.15, "c": 0.163}, "volume_above_measured_percent": 7.0, "vCPU_hours": 0.45, "longest_run": "HSE06 relaxation (24 atoms, 12 k-points, 6 steps): 32 s on 16 vCPUs (AMD EPYC)"}, {"method": "HSE06+D3", "program": "dft", "values": {"volume": 14.74, "a": 8.711, "b": 5.642, "c": 7.195}, "minus_measured": {"volume": -0.06, "a": -0.057, "b": 0.018, "c": -0.009}, "volume_above_measured_percent": -0.4, "vCPU_hours": 0.52, "longest_run": "r²SCAN+rVV10 single point (24 atoms, 24 k-points, spin-polarised): 81 s on 4 vCPUs (Intel Xeon)"}, {"method": "HSEsol", "program": "dft", "values": {"volume": 14.94, "a": 8.759, "b": 5.663, "c": 7.229}, "minus_measured": {"volume": 0.14, "a": -0.009, "b": 0.039, "c": 0.025}, "volume_above_measured_percent": 0.9, "vCPU_hours": 1.0, "longest_run": "HSEsol relaxation (24 atoms, 12 k-points, 7 steps): 2.4 min on 16 vCPUs (AMD EPYC)"}, {"method": "PBE0", "program": "dft", "values": {"volume": 15.83, "a": 8.933, "b": 5.773, "c": 7.366}, "minus_measured": {"volume": 1.03, "a": 0.165, "b": 0.149, "c": 0.162}, "volume_above_measured_percent": 6.9, "vCPU_hours": 0.87, "longest_run": "PBE0 relaxation (24 atoms, 12 k-points, 6 steps): 1.9 min on 16 vCPUs (Intel Xeon)"}, {"method": "r²SCAN0", "program": "dft", "values": {"volume": 14.82, "a": 8.732, "b": 5.641, "c": 7.218}, "minus_measured": {"volume": 0.02, "a": -0.036, "b": 0.017, "c": 0.014}, "volume_above_measured_percent": 0.1, "vCPU_hours": 0.4, "longest_run": "r²SCAN single point with band energies (24 atoms, 24 k-points, bands at 53 k-points): 39 s on 4 vCPUs (Intel Xeon Platinum 8375C)"}, {"method": "r²SCANh", "program": "dft", "values": {"volume": 14.87, "a": 8.761, "b": 5.638, "c": 7.227}, "minus_measured": {"volume": 0.07, "a": -0.007, "b": 0.014, "c": 0.023}, "volume_above_measured_percent": 0.5, "vCPU_hours": 0.52, "longest_run": "r²SCANh relaxation (24 atoms, 12 k-points, 6 steps): 41 s on 16 vCPUs (Intel Xeon)"}]}}